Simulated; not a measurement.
{"formula": "Cu2Sb", "space_group": "P4/nmm", "property": "cell", "units": {"volume": "Å³ per atom", "a": "Å", "c": "Å"}, "notes": ["The measured volume is a single paper's, mostly at room temperature, and other papers' can differ from it by 1 or 2%.", "A calculated cell leaves out zero-point and thermal expansion, unless its method names them.", "The starting structure is a measured one from the Crystallography Open Database, with 6 atoms in the primitive cell.", "A method without structure_from relaxed the crystal itself. Its time sums all of its runs on this crystal, with any search of magnetic orders. A method with structure_from starts from that ground state, whose runs its time leaves out, and so does one with relaxed_again_from, which then relaxes the crystal by its own method. Runs on elements and free atoms, which many crystals share, are mostly left out too. Machines differ, so like runs' times can differ severalfold. K-points are counted before symmetry."], "measured": [{"quantity": "volume", "value": 16.29, "conditions": "at an unlisted temperature", "source": "Zeitschrift für Kristallographie 171, 23, 1985; COD 9008317"}, {"quantity": "a", "value": 4.001, "conditions": "at an unlisted temperature", "source": "Zeitschrift für Kristallographie 171, 23, 1985; COD 9008317"}, {"quantity": "c", "value": 6.104, "conditions": "at an unlisted temperature", "source": "Zeitschrift für Kristallographie 171, 23, 1985; COD 9008317"}], "calculated": {"learned potentials": [{"method": "MACE-MPA-0 (a learned potential that was trained on PBE), at its own relaxed structure and not DFT's", "program": "UPET 0.3.1; MACE 0.3.16; ASE 3.30", "calculation": "a look by learned potentials", "values": {"volume": 16.49}, "minus_measured": {"volume": 0.2}, "vCPU_hours": 0.16, "longest_run": "The learned potentials MACE-MPA-0, PET-MAD, PET-OMat and PET-OMATPES, relaxation in each (1 atom): 28 s on 4 vCPUs (AMD EPYC)", "time_is_shared_with": ["PET-MAD", "PET-OMATPES", "PET-OMat"]}, {"method": "PET-MAD (a learned potential that was trained on r²SCAN), at its own relaxed structure and not DFT's", "program": "UPET 0.3.1; MACE 0.3.16; ASE 3.30", "calculation": "a look by learned potentials", "values": {"volume": 16.14}, "minus_measured": {"volume": -0.15}, "vCPU_hours": 0.16, "longest_run": "The learned potentials MACE-MPA-0, PET-MAD, PET-OMat and PET-OMATPES, relaxation in each (1 atom): 28 s on 4 vCPUs (AMD EPYC)", "time_is_shared_with": ["PET-OMATPES", "PET-OMat", "MACE-MPA-0"]}, {"method": "PET-OMat (a learned potential that was trained on PBE), at its own relaxed structure and not DFT's", "program": "UPET 0.3.1; MACE 0.3.16; ASE 3.30", "calculation": "a look by learned potentials", "values": {"volume": 16.46}, "minus_measured": {"volume": 0.17}, "vCPU_hours": 0.16, "longest_run": "The learned potentials MACE-MPA-0, PET-MAD, PET-OMat and PET-OMATPES, relaxation in each (1 atom): 28 s on 4 vCPUs (AMD EPYC)", "time_is_shared_with": ["PET-MAD", "PET-OMATPES", "MACE-MPA-0"]}, {"method": "PET-OMATPES (a learned potential that was trained on r²SCAN), at its own relaxed structure and not DFT's", "program": "UPET 0.3.1; MACE 0.3.16; ASE 3.30", "calculation": "a look by learned potentials", "values": {"volume": 16.12}, "minus_measured": {"volume": -0.17}, "vCPU_hours": 0.16, "longest_run": "The learned potentials MACE-MPA-0, PET-MAD, PET-OMat and PET-OMATPES, relaxation in each (1 atom): 28 s on 4 vCPUs (AMD EPYC)", "time_is_shared_with": ["PET-MAD", "PET-OMat", "MACE-MPA-0"]}], "the local density approximation": [{"method": "LDA", "program": "our DFT code", "values": {"volume": 15.27, "a": 3.923, "c": 5.953}, "minus_measured": {"volume": -1.02, "a": -0.078, "c": -0.151}, "volume_above_measured_percent": -6.2, "vCPU_hours": 0.056, "longest_run": "Our DFT code, LDA relaxation (6 atoms, 972 k-points, 5 steps): 10 s on 4 vCPUs (AMD EPYC)"}], "GGAs": [{"method": "AM05", "program": "VASP 6.6.1", "values": {"volume": 15.75, "a": 3.949, "c": 6.062}, "minus_measured": {"volume": -0.54, "a": -0.052, "c": -0.042}, "volume_above_measured_percent": -3.3}, {"method": "BLYP", "program": "our DFT code", "values": {"volume": 18.04, "a": 4.178, "c": 6.2}, "minus_measured": {"volume": 1.75, "a": 0.177, "c": 0.096}, "volume_above_measured_percent": 10.8, "vCPU_hours": 0.066, "longest_run": "Our DFT code, BLYP relaxation (6 atoms, 384 k-points, 6 steps): 12 s on 4 vCPUs (AMD EPYC)"}, {"method": "PBE", "program": "VASP 6.6.1", "values": {"volume": 16.68, "a": 4.031, "c": 6.161}, "minus_measured": {"volume": 0.39, "a": 0.03, "c": 0.057}, "volume_above_measured_percent": 2.4}, {"method": "PBE", "program": "our DFT code", "values": {"volume": 16.66, "a": 4.038, "c": 6.13}, "minus_measured": {"volume": 0.37, "a": 0.037, "c": 0.026}, "volume_above_measured_percent": 2.3, "vCPU_hours": 0.063, "longest_run": "Our DFT code, PBE relaxation (6 atoms, 864 k-points, 4 steps): 11 s on 4 vCPUs (AMD EPYC)"}, {"method": "PBEsol", "program": "our DFT code", "values": {"volume": 15.76, "a": 3.956, "c": 6.045}, "minus_measured": {"volume": -0.53, "a": -0.045, "c": -0.059}, "volume_above_measured_percent": -3.2, "vCPU_hours": 0.044, "longest_run": "Our DFT code, PBEsol relaxation (6 atoms, 384 k-points, 5 steps): 7 s on 4 vCPUs (AMD EPYC)"}, {"method": "PBEsol", "program": "VASP 6.6.1", "values": {"volume": 15.81, "a": 3.957, "c": 6.06}, "minus_measured": {"volume": -0.48, "a": -0.044, "c": -0.044}, "volume_above_measured_percent": -2.9}, {"method": "revPBE", "program": "our DFT code", "values": {"volume": 17.05, "a": 4.069, "c": 6.178}, "minus_measured": {"volume": 0.76, "a": 0.068, "c": 0.074}, "volume_above_measured_percent": 4.7, "vCPU_hours": 0.06, "longest_run": "Our DFT code, revPBE relaxation (6 atoms, 864 k-points, 4 steps): 11 s on 4 vCPUs (AMD EPYC)"}, {"method": "RPBE", "program": "our DFT code", "values": {"volume": 17.22, "a": 4.088, "c": 6.182}, "minus_measured": {"volume": 0.93, "a": 0.087, "c": 0.078}, "volume_above_measured_percent": 5.7, "vCPU_hours": 0.061, "longest_run": "Our DFT code, RPBE relaxation (6 atoms, 384 k-points, 6 steps): 11 s on 4 vCPUs (AMD EPYC)"}], "GGAs with dispersion forces": [{"method": "BEEF-vdW", "program": "VASP 6.6.1", "values": {"volume": 17.18, "a": 4.069, "c": 6.226}, "minus_measured": {"volume": 0.89, "a": 0.068, "c": 0.122}, "volume_above_measured_percent": 5.5}, {"method": "optB86b-vdW", "program": "VASP 6.6.1", "values": {"volume": 16.32, "a": 3.998, "c": 6.127}, "minus_measured": {"volume": 0.03, "a": -0.003, "c": 0.023}, "volume_above_measured_percent": 0.2}, {"method": "optB88-vdW", "program": "VASP 6.6.1", "values": {"volume": 16.78, "a": 4.042, "c": 6.163}, "minus_measured": {"volume": 0.49, "a": 0.041, "c": 0.059}, "volume_above_measured_percent": 3.0}, {"method": "PBE+D3", "program": "our DFT code", "values": {"volume": 15.73, "a": 3.944, "c": 6.067}, "minus_measured": {"volume": -0.56, "a": -0.057, "c": -0.037}, "volume_above_measured_percent": -3.4, "vCPU_hours": 0.052, "longest_run": "Our DFT code, PBE+D3 relaxation (6 atoms, 384 k-points, 6 steps): 8 s on 4 vCPUs (AMD EPYC)"}, {"method": "rev-vdW-DF2", "program": "VASP 6.6.1", "values": {"volume": 16.43, "a": 4.009, "c": 6.134}, "minus_measured": {"volume": 0.14, "a": 0.008, "c": 0.03}, "volume_above_measured_percent": 0.9}, {"method": "revPBE+D3", "program": "our DFT code", "values": {"volume": 15.28, "a": 3.897, "c": 6.037}, "minus_measured": {"volume": -1.01, "a": -0.104, "c": -0.067}, "volume_above_measured_percent": -6.2, "vCPU_hours": 0.051, "longest_run": "Our DFT code, revPBE+D3 relaxation (6 atoms, 384 k-points, 6 steps): 8 s on 4 vCPUs (AMD EPYC)"}, {"method": "rVV10", "program": "VASP 6.6.1", "values": {"volume": 17.12, "a": 4.069, "c": 6.205}, "minus_measured": {"volume": 0.83, "a": 0.068, "c": 0.101}, "volume_above_measured_percent": 5.1}, {"method": "vdW-DF-cx", "program": "VASP 6.6.1", "values": {"volume": 16.02, "a": 3.97, "c": 6.097}, "minus_measured": {"volume": -0.27, "a": -0.031, "c": -0.007}, "volume_above_measured_percent": -1.6}, {"method": "vdW-DF2", "program": "VASP 6.6.1", "values": {"volume": 18.93, "a": 4.22, "c": 6.377}, "minus_measured": {"volume": 2.64, "a": 0.219, "c": 0.273}, "volume_above_measured_percent": 16.2}, {"method": "vdW-DF3-opt2", "program": "VASP 6.6.1", "values": {"volume": 16.36, "a": 4.003, "c": 6.126}, "minus_measured": {"volume": 0.07, "a": 0.002, "c": 0.022}, "volume_above_measured_percent": 0.5}], "meta-GGAs": [{"method": "LAK", "program": "VASP 6.6.1", "values": {"volume": 17.23, "a": 4.081, "c": 6.207}, "minus_measured": {"volume": 0.94, "a": 0.08, "c": 0.103}, "volume_above_measured_percent": 5.8}, {"method": "MS2", "program": "VASP 6.6.1", "values": {"volume": 15.69, "a": 3.949, "c": 6.037}, "minus_measured": {"volume": -0.6, "a": -0.052, "c": -0.067}, "volume_above_measured_percent": -3.6, "notes_on_the_results": {"notes": ["With the PAW file Sb_sv_GW, MS2's forces can be rough on this run's grid, so the atoms' positions and the cell may be slightly off."]}}, {"method": "OFR2", "program": "VASP 6.6.1", "values": {"volume": 15.83, "a": 3.967, "c": 6.037}, "minus_measured": {"volume": -0.46, "a": -0.034, "c": -0.067}, "volume_above_measured_percent": -2.8}, {"method": "revTPSS", "program": "VASP 6.6.1", "values": {"volume": 15.66, "a": 3.933, "c": 6.073}, "minus_measured": {"volume": -0.63, "a": -0.068, "c": -0.031}, "volume_above_measured_percent": -3.8}, {"method": "r²SCAN", "program": "our DFT code", "values": {"volume": 16.14, "a": 3.999, "c": 6.057}, "minus_measured": {"volume": -0.15, "a": -0.002, "c": -0.047}, "volume_above_measured_percent": -0.9, "vCPU_hours": 0.13, "longest_run": "Our DFT code, r²SCAN single point with density of states (6 atoms, 216 k-points, 1,728-point k-mesh for the density of states): 26 s on 4 vCPUs (AMD EPYC)"}, {"method": "r²SCAN", "program": "VASP 6.6.1", "values": {"volume": 16.14, "a": 3.998, "c": 6.06}, "minus_measured": {"volume": -0.15, "a": -0.003, "c": -0.044}, "volume_above_measured_percent": -0.9}, {"method": "r²SCAN", "program": "ABINIT 10.8.3", "values": {"volume": 16.18, "a": 4.001, "c": 6.064}, "minus_measured": {"volume": -0.11, "a": 0.0, "c": -0.04}, "volume_above_measured_percent": -0.6}, {"method": "r²SCAN+D3", "program": "our DFT code", "values": {"volume": 15.73, "a": 3.959, "c": 6.023}, "minus_measured": {"volume": -0.56, "a": -0.042, "c": -0.081}, "volume_above_measured_percent": -3.4, "vCPU_hours": 0.064, "longest_run": "Our DFT code, r²SCAN+D3 relaxation (6 atoms, 384 k-points, 5 steps): 11 s on 4 vCPUs (AMD EPYC)"}, {"method": "r²SCAN+D4", "program": "our DFT code", "values": {"volume": 15.89, "a": 3.974, "c": 6.036}, "minus_measured": {"volume": -0.4, "a": -0.027, "c": -0.068}, "volume_above_measured_percent": -2.4, "vCPU_hours": 0.062, "longest_run": "Our DFT code, r²SCAN+D4 relaxation (6 atoms, 384 k-points, 5 steps): 11 s on 4 vCPUs (AMD EPYC)"}, {"method": "r²SCAN+rVV10", "program": "our DFT code", "values": {"volume": 15.9, "a": 3.975, "c": 6.038}, "minus_measured": {"volume": -0.39, "a": -0.026, "c": -0.066}, "volume_above_measured_percent": -2.3, "vCPU_hours": 0.074, "longest_run": "Our DFT code, r²SCAN+rVV10 relaxation (6 atoms, 384 k-points, 5 steps): 9 s on 4 vCPUs (AMD EPYC)"}, {"method": "r²SCAN-L", "program": "VASP 6.6.1", "values": {"volume": 16.47, "a": 4.02, "c": 6.116}, "minus_measured": {"volume": 0.18, "a": 0.019, "c": 0.012}, "volume_above_measured_percent": 1.2}, {"method": "SCAN", "program": "VASP 6.6.1", "values": {"volume": 15.87, "a": 3.969, "c": 6.045}, "minus_measured": {"volume": -0.42, "a": -0.032, "c": -0.059}, "volume_above_measured_percent": -2.5}], "hybrid functionals": [{"method": "B3LYP", "program": "our DFT code", "values": {"volume": 17.53, "a": 4.107, "c": 6.237}, "minus_measured": {"volume": 1.24, "a": 0.106, "c": 0.133}, "volume_above_measured_percent": 7.6, "vCPU_hours": 0.58, "longest_run": "Our DFT code, B3LYP relaxation (6 atoms, 128 k-points, 6 steps): 1.9 min on 16 vCPUs (AMD EPYC)"}, {"method": "HSE06", "program": "our DFT code", "values": {"volume": 16.45, "a": 4, "c": 6.169}, "minus_measured": {"volume": 0.16, "a": -0.001, "c": 0.065}, "volume_above_measured_percent": 1.0, "vCPU_hours": 0.67, "longest_run": "Our DFT code, HSE06 relaxation (6 atoms, 128 k-points, 7 steps): 2.1 min on 16 vCPUs (AMD EPYC)"}, {"method": "HSE06+D3", "program": "our DFT code", "values": {"volume": 15.32, "a": 3.897, "c": 6.053}, "minus_measured": {"volume": -0.97, "a": -0.104, "c": -0.051}, "volume_above_measured_percent": -5.9, "vCPU_hours": 0.69, "longest_run": "Our DFT code, HSE06+D3 relaxation (6 atoms, 128 k-points, 6 steps): 2.4 min on 16 vCPUs (AMD EPYC)"}, {"method": "HSEsol", "program": "our DFT code", "values": {"volume": 15.84, "a": 3.951, "c": 6.089}, "minus_measured": {"volume": -0.45, "a": -0.05, "c": -0.015}, "volume_above_measured_percent": -2.7, "vCPU_hours": 0.58, "longest_run": "Our DFT code, HSEsol relaxation (6 atoms, 128 k-points, 5 steps): 1.8 min on 16 vCPUs (AMD EPYC)"}, {"method": "PBE0", "program": "our DFT code", "values": {"volume": 16.4, "a": 3.997, "c": 6.161}, "minus_measured": {"volume": 0.11, "a": -0.004, "c": 0.057}, "volume_above_measured_percent": 0.7, "vCPU_hours": 0.62, "longest_run": "Our DFT code, PBE0 relaxation (6 atoms, 128 k-points, 6 steps): 2.0 min on 16 vCPUs (AMD EPYC)"}, {"method": "r²SCAN0", "program": "our DFT code", "values": {"volume": 16.19, "a": 3.985, "c": 6.119}, "minus_measured": {"volume": -0.1, "a": -0.016, "c": 0.015}, "volume_above_measured_percent": -0.6, "vCPU_hours": 0.69, "longest_run": "Our DFT code, r²SCAN0 relaxation (6 atoms, 128 k-points, 5 steps): 2.2 min on 16 vCPUs (AMD EPYC)"}, {"method": "r²SCANh", "program": "our DFT code", "values": {"volume": 16.15, "a": 3.984, "c": 6.103}, "minus_measured": {"volume": -0.14, "a": -0.017, "c": -0.001}, "volume_above_measured_percent": -0.8, "vCPU_hours": 0.89, "longest_run": "Our DFT code, r²SCANh relaxation (6 atoms, 128 k-points, 5 steps): 3.0 min on 16 vCPUs (Intel Xeon)"}]}}